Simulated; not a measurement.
{"formula": "AgIO3", "space_group": "Pca2_1", "property": "formation and cohesive energy", "units": {"formation energy": "eV per atom", "cohesive energy": "eV per atom"}, "notes": ["A measured enthalpy of formation is usually for about 298 K, and from the elements in their standard states. It includes zero-point motion and the heat that the compound and its elements take up from 0 K, which a calculated formation energy leaves out.", "The starting structure is a calculated one from the Materials Project, with 40 atoms in the primitive cell.", "A method without structure_from relaxed the crystal itself. Its time sums all of its runs on this crystal, with any search of magnetic orders. A method with structure_from starts from that ground state, whose runs its time leaves out, and so does one with relaxed_again_from, which then relaxes the crystal by its own method. Runs on elements and free atoms, which many crystals share, are mostly left out too. Machines differ, so like runs' times can differ severalfold. K-points are counted before symmetry."], "measured": [{"quantity": "enthalpy of formation", "value": -0.355, "conditions": "at 298 K, from a thermochemical table, taken here to be of the form with space group Pca2_1", "source": "quoted by the CRC Handbook of Chemistry and Physics, 2000"}, {"quantity": "cohesive energy", "value": 2.72, "conditions": "as an enthalpy, which we made from the first enthalpy of formation above and the elements' measured enthalpies of atomisation at 298 K", "source": "for the elements, Cox et al., CODATA Key Values for Thermodynamics, 1989", "remark": "Vibrations, and the free atoms' spin–orbit coupling, usually put such a value below the cohesive energy that is calculated without them, most of all with light or with heavy elements."}], "calculated": {"the local density approximation": [{"method": "LDA", "program": "our DFT code", "notes": ["Its PAW files were made for PBE, and in tests two programs' LDA formation energies typically differed by 0.01 eV per atom, and by 0.02 in oxides."], "values": {"formation energy": -0.496}, "minus_measured": {"formation energy": -0.141}, "vCPU_hours": 1.3, "longest_run": "Our DFT code, LDA single point (40 atoms, 18 k-points, spin-polarised): 74 s on 4 vCPUs (AMD EPYC)"}], "GGAs": [{"method": "BLYP", "program": "our DFT code", "values": {"formation energy": -0.232}, "minus_measured": {"formation energy": 0.123}, "vCPU_hours": 1.5, "longest_run": "Our DFT code, BLYP relaxation (40 atoms, 18 k-points, 11 steps): 2.7 min on 16 vCPUs (Intel Xeon)"}, {"method": "PBE", "program": "VASP 6.6.1", "values": {"formation energy": -0.274}, "minus_measured": {"formation energy": 0.081}, "notes_on_the_results": {"notes": ["Its relaxed structure has space group Pbca, to within 0.1 Å."]}}, {"method": "PBE", "program": "our DFT code", "values": {"formation energy": -0.255}, "minus_measured": {"formation energy": 0.1}, "vCPU_hours": 1.2, "longest_run": "Our DFT code, PBE single point (40 atoms, 18 k-points, spin-polarised): 78 s on 4 vCPUs (AMD EPYC)"}, {"method": "PBEsol", "program": "our DFT code", "values": {"formation energy": -0.312}, "minus_measured": {"formation energy": 0.043}, "vCPU_hours": 1.2, "longest_run": "Our DFT code, PBEsol relaxation (40 atoms, 12 k-points, 11 steps): 80 s on 4 vCPUs (AMD EPYC)"}, {"method": "PBEsol", "program": "VASP 6.6.1", "values": {"formation energy": -0.331}, "minus_measured": {"formation energy": 0.024}}, {"method": "revPBE", "program": "our DFT code", "values": {"formation energy": -0.144}, "minus_measured": {"formation energy": 0.211}, "vCPU_hours": 1.8, "longest_run": "Our DFT code, revPBE relaxation (40 atoms, 18 k-points, 12 steps): 3.0 min on 16 vCPUs (Intel Xeon)"}, {"method": "RPBE", "program": "our DFT code", "caution": "Some of these results are doubtful; see the notes after them.", "values": {"formation energy": -0.152}, "minus_measured": {"formation energy": 0.203}, "vCPU_hours": 1.1, "longest_run": "Our DFT code, RPBE single point (40 atoms, 18 k-points, spin-polarised): 81 s on 4 vCPUs (AMD EPYC)", "notes_on_the_results": {"notes": ["Its layers, chains or molecules are all but unbound in this functional, so its volume probably depends on where the relaxation stopped."]}}], "GGAs with dispersion forces": [{"method": "BEEF-vdW", "program": "VASP 6.6.1", "caution": "Some of these results are doubtful; see the notes after them.", "values": {"formation energy": -0.302}, "minus_measured": {"formation energy": 0.053}, "notes_on_the_results": {"notes": ["Its relaxation moved far from the starting structure, so its bonding may differ from the real crystal's."]}}, {"method": "optB86b-vdW", "program": "VASP 6.6.1", "values": {"formation energy": -0.371}, "minus_measured": {"formation energy": -0.016}}, {"method": "optB88-vdW", "program": "VASP 6.6.1", "values": {"formation energy": -0.403}, "minus_measured": {"formation energy": -0.048}}, {"method": "PBE+D3", "program": "our DFT code", "values": {"formation energy": -0.291}, "minus_measured": {"formation energy": 0.064}, "vCPU_hours": 1.2, "longest_run": "Our DFT code, PBE+D3 single point (40 atoms, 18 k-points, spin-polarised): 75 s on 4 vCPUs (AMD EPYC)"}, {"method": "rev-vdW-DF2", "program": "VASP 6.6.1", "values": {"formation energy": -0.363}, "minus_measured": {"formation energy": -0.008}}, {"method": "revPBE+D3", "program": "our DFT code", "values": {"formation energy": -0.214}, "minus_measured": {"formation energy": 0.141}, "vCPU_hours": 1.2, "longest_run": "Our DFT code, revPBE+D3 single point (40 atoms, 18 k-points, spin-polarised): 74 s on 4 vCPUs (AMD EPYC)"}, {"method": "rVV10", "program": "VASP 6.6.1", "values": {"formation energy": -0.405}, "minus_measured": {"formation energy": -0.05}}, {"method": "vdW-DF-cx", "program": "VASP 6.6.1", "values": {"formation energy": -0.328}, "minus_measured": {"formation energy": 0.027}}, {"method": "vdW-DF2", "program": "VASP 6.6.1", "values": {"formation energy": -0.417}, "minus_measured": {"formation energy": -0.062}}, {"method": "vdW-DF3-opt2", "program": "VASP 6.6.1", "values": {"formation energy": -0.393}, "minus_measured": {"formation energy": -0.038}}], "meta-GGAs": [{"method": "LAK", "program": "VASP 6.6.1", "values": {"formation energy": -0.474}, "minus_measured": {"formation energy": -0.119}}, {"method": "MS2", "program": "VASP 6.6.1", "values": {"formation energy": -0.299}, "minus_measured": {"formation energy": 0.056}}, {"method": "revTPSS", "program": "VASP 6.6.1", "notes": ["In our tests this functional took one or more elements, which it isn't run on, to energies that seem too low by over 0.1 eV per atom. A compound could do the same."], "caution": "Some of these results are doubtful; see the notes after them.", "values": {"formation energy": -0.233}, "minus_measured": {"formation energy": 0.122}, "notes_on_the_results": {"notes": ["Its relaxation moved far from the starting structure, so its bonding may differ from the real crystal's."]}}, {"method": "r²SCAN", "program": "our DFT code", "values": {"formation energy": -0.319, "cohesive energy": 2.85}, "minus_measured": {"formation energy": 0.036, "cohesive energy": 0.13}, "vCPU_hours": 0.98, "longest_run": "Our DFT code, r²SCAN single point (40 atoms, 12 k-points): 49 s on 4 vCPUs (Intel Xeon)"}, {"method": "r²SCAN", "program": "VASP 6.6.1", "values": {"formation energy": -0.351, "cohesive energy": 2.86}, "minus_measured": {"formation energy": 0.004, "cohesive energy": 0.14}}, {"method": "r²SCAN+D3", "program": "our DFT code", "values": {"formation energy": -0.338}, "minus_measured": {"formation energy": 0.017}, "vCPU_hours": 1.6, "longest_run": "Our DFT code, r²SCAN+D3 relaxation (40 atoms, 18 k-points, 10 steps): 70 s on 16 vCPUs (Intel Xeon)"}, {"method": "r²SCAN+D4", "program": "our DFT code", "values": {"formation energy": -0.354}, "minus_measured": {"formation energy": 0.001}, "vCPU_hours": 1.4, "longest_run": "Our DFT code, r²SCAN+D4 relaxation (40 atoms, 12 k-points, 10 steps): 52 s on 16 vCPUs (Intel Xeon)"}, {"method": "r²SCAN+rVV10", "program": "our DFT code", "values": {"formation energy": -0.367, "cohesive energy": 3.0}, "minus_measured": {"formation energy": -0.012, "cohesive energy": 0.28}, "vCPU_hours": 1.1, "longest_run": "Our DFT code, r²SCAN+rVV10 single point (40 atoms, 12 k-points): 48 s on 4 vCPUs (Intel Xeon)"}, {"method": "SCAN", "program": "VASP 6.6.1", "values": {"formation energy": -0.366}, "minus_measured": {"formation energy": -0.011}, "notes_on_the_results": {"notes": ["Its relaxed structure has space group Pbca, to within 0.1 Å."]}}, {"method": "r²SCAN+rVV10, corrected for spin–orbit coupling", "program": "our DFT code", "structure_from": "r²SCAN+rVV10", "spin_orbit_shift_from": {"formation energy": "r²SCAN+rVV10+SOC in our DFT code"}, "values": {"formation energy": -0.353}, "minus_measured": {"formation energy": 0.002}, "vCPU_hours": 0.24, "longest_run": "Our DFT code, r²SCAN+rVV10+SOC single point with band energies (40 atoms, 12 k-points, bands at 13 k-points): 53 s on 16 vCPUs (AMD EPYC)"}, {"method": "r²SCAN, corrected for spin–orbit coupling", "program": "our DFT code", "structure_from": "r²SCAN", "spin_orbit_shift_from": {"formation energy": "r²SCAN+SOC in our DFT code"}, "values": {"formation energy": -0.306}, "minus_measured": {"formation energy": 0.049}, "vCPU_hours": 0.23, "longest_run": "Our DFT code, r²SCAN+SOC single point with band energies (40 atoms, 12 k-points, bands at 11 k-points): 51 s on 16 vCPUs (AMD EPYC)"}], "hybrid functionals": [{"method": "B3LYP", "program": "our DFT code", "values": {"formation energy": -0.227}, "minus_measured": {"formation energy": 0.128}, "vCPU_hours": 3.6, "longest_run": "Our DFT code, B3LYP relaxation (40 atoms, 8 k-points, 8 steps): 3.1 min on 16 vCPUs (AMD EPYC)"}, {"method": "HSE06", "program": "our DFT code", "values": {"formation energy": -0.208}, "minus_measured": {"formation energy": 0.147}, "vCPU_hours": 3.5, "longest_run": "Our DFT code, HSE06 single point with band energies (40 atoms, 18 k-points, bands at 1 k-point): 2.7 min on 32 vCPUs (Intel Xeon)"}, {"method": "HSE06", "program": "VASP 6.6.1", "values": {"formation energy": -0.24}, "minus_measured": {"formation energy": 0.115}}, {"method": "HSE06+D3", "program": "our DFT code", "values": {"formation energy": -0.224}, "minus_measured": {"formation energy": 0.131}, "vCPU_hours": 2.4, "longest_run": "Our DFT code, HSE06+D3 relaxation (40 atoms, 8 k-points, 7 steps): 2.4 min on 16 vCPUs (AMD EPYC)"}, {"method": "HSEsol", "program": "our DFT code", "values": {"formation energy": -0.256}, "minus_measured": {"formation energy": 0.099}, "vCPU_hours": 8.2, "longest_run": "Our DFT code, HSEsol relaxation (40 atoms, 8 k-points, 7 steps): 15 min on 16 vCPUs (AMD EPYC)"}, {"method": "PBE0", "program": "our DFT code", "values": {"formation energy": -0.216}, "minus_measured": {"formation energy": 0.139}, "vCPU_hours": 3.2, "longest_run": "Our DFT code, PBE0 relaxation (40 atoms, 8 k-points, 8 steps): 3.7 min on 16 vCPUs (AMD EPYC)"}, {"method": "r²SCAN0", "program": "our DFT code", "values": {"formation energy": -0.262}, "minus_measured": {"formation energy": 0.093}, "vCPU_hours": 2.7, "longest_run": "Our DFT code, r²SCAN0 relaxation (40 atoms, 8 k-points, 7 steps): 3.0 min on 16 vCPUs (AMD EPYC)"}, {"method": "r²SCANh", "program": "our DFT code", "values": {"formation energy": -0.294}, "minus_measured": {"formation energy": 0.061}, "vCPU_hours": 2.5, "longest_run": "Our DFT code, r²SCANh relaxation (40 atoms, 8 k-points, 6 steps): 3.0 min on 16 vCPUs (AMD EPYC)"}, {"method": "HSE06, corrected for spin–orbit coupling", "program": "our DFT code", "structure_from": "HSE06", "spin_orbit_shift_from": {"formation energy": "r²SCAN+SOC in our DFT code"}, "values": {"formation energy": -0.194}, "minus_measured": {"formation energy": 0.161}, "vCPU_hours": 3.7, "longest_run": "Our DFT code, HSE06+SOC single point with band energies (40 atoms, 8 k-points, bands at 2 k-points): 6.4 min on 32 vCPUs (AMD EPYC)"}]}, "without_a_value": [{"methods": ["AM05 in VASP"], "why": "It ran, and gave no value of this that we count. Its report says: Elemental O couldn't be calculated in AM05, so there is no formation energy."}, {"methods": ["r²SCAN in ABINIT"]}, {"methods": ["r²SCAN-L in VASP"], "why": "Our set-up doesn't run it."}, {"methods": ["OFR2 in VASP"], "why": "Our set-up doesn't run it."}], "notes_on_the_results": {"notes_on_several_methods": [{"methods": ["LDA", "BLYP", "PBE in our DFT code", "PBEsol", "revPBE", "RPBE", "optB86b-vdW", "optB88-vdW", "PBE+D3", "rev-vdW-DF2", "revPBE+D3", "rVV10", "vdW-DF-cx", "vdW-DF2", "vdW-DF3-opt2", "MS2", "r²SCAN", "r²SCAN+D3", "r²SCAN+D4", "r²SCAN+rVV10", "r²SCAN+rVV10, corrected for spin–orbit coupling", "r²SCAN, corrected for spin–orbit coupling", "B3LYP", "HSE06", "HSE06+D3", "HSEsol", "PBE0", "r²SCAN0", "r²SCANh", "HSE06, corrected for spin–orbit coupling"], "note": "Its relaxed structure has space group Pbca."}]}}